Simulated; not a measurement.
{"formula": "TlTiO(PO4)", "space_group": "Pna2_1", "property": "cell", "units": {"volume": "Å³ per atom", "a": "Å", "b": "Å", "c": "Å"}, "notes": ["The measured volume is a single paper's, mostly at room temperature, and other papers' can differ from it by 1 or 2%.", "A calculated cell leaves out zero-point and thermal expansion, unless its method names them.", "The starting structure is a measured one from the Crystallography Open Database, with 64 atoms in the primitive cell.", "A method without structure_from relaxed the crystal itself. Its time sums all of its runs on this crystal, with any search of magnetic orders. A method with structure_from starts from that ground state, whose runs its time leaves out, and so does one with relaxed_again_from, which then relaxes the crystal by its own method. Runs on elements and free atoms, which many crystals share, are mostly left out too. Machines differ, so like runs' times can differ severalfold. K-points are counted before symmetry."], "caution": "Some of these results are doubtful; see the notes after them.", "measured": [{"quantity": "volume", "value": 13.72, "conditions": "at 293 K", "source": "European Journal of Solid State and Inorganic Chemistry 33, 607, 1996; COD 4030820"}, {"quantity": "a", "value": 12.906, "conditions": "at 293 K", "source": "European Journal of Solid State and Inorganic Chemistry 33, 607, 1996; COD 4030820"}, {"quantity": "b", "value": 6.468, "conditions": "at 293 K", "source": "European Journal of Solid State and Inorganic Chemistry 33, 607, 1996; COD 4030820"}, {"quantity": "c", "value": 10.519, "conditions": "at 293 K", "source": "European Journal of Solid State and Inorganic Chemistry 33, 607, 1996; COD 4030820"}], "calculated": {"the local density approximation": [{"method": "LDA", "program": "dft", "values": {"volume": 13.36, "a": 12.765, "b": 6.394, "c": 10.476}, "minus_measured": {"volume": -0.36, "a": -0.141, "b": -0.074, "c": -0.043}, "volume_above_measured_percent": -2.6, "vCPU_hours": 0.89, "longest_run": "LDA relaxation (64 atoms, 54 k-points, 2 steps): 47 s on 16 vCPUs (Intel Xeon)"}], "GGAs": [{"method": "BLYP", "program": "dft", "values": {"volume": 14.85, "a": 13.266, "b": 6.642, "c": 10.786}, "minus_measured": {"volume": 1.13, "a": 0.36, "b": 0.174, "c": 0.267}, "volume_above_measured_percent": 8.2, "vCPU_hours": 1.9, "longest_run": "BLYP single point with band energies (64 atoms, 12 k-points, bands at 40 k-points): 2.1 min on 16 vCPUs (Intel Xeon)"}, {"method": "PBE", "program": "dft", "values": {"volume": 14.42, "a": 13.121, "b": 6.576, "c": 10.695}, "minus_measured": {"volume": 0.7, "a": 0.215, "b": 0.108, "c": 0.176}, "volume_above_measured_percent": 5.1, "vCPU_hours": 1.4, "longest_run": "PBE single point with band energies (64 atoms, 12 k-points, bands at 25 k-points): 90 s on 16 vCPUs (AMD EPYC)"}, {"method": "PBEsol", "program": "dft", "values": {"volume": 13.84, "a": 12.926, "b": 6.478, "c": 10.58}, "minus_measured": {"volume": 0.12, "a": 0.02, "b": 0.01, "c": 0.061}, "volume_above_measured_percent": 0.9, "vCPU_hours": 1.0, "longest_run": "PBEsol single point with band energies (64 atoms, 12 k-points, bands at 40 k-points): 83 s on 16 vCPUs (AMD EPYC)"}, {"method": "revPBE", "program": "dft", "values": {"volume": 14.85, "a": 13.261, "b": 6.645, "c": 10.785}, "minus_measured": {"volume": 1.13, "a": 0.355, "b": 0.177, "c": 0.266}, "volume_above_measured_percent": 8.2, "vCPU_hours": 0.87, "longest_run": "revPBE single point with band energies (64 atoms, 12 k-points, bands at 40 k-points): 53 s on 16 vCPUs (Intel Xeon)"}, {"method": "RPBE", "program": "dft", "values": {"volume": 15.0, "a": 13.313, "b": 6.668, "c": 10.815}, "minus_measured": {"volume": 1.28, "a": 0.407, "b": 0.2, "c": 0.296}, "volume_above_measured_percent": 9.3, "vCPU_hours": 1.2, "longest_run": "RPBE single point with band energies (64 atoms, 12 k-points, bands at 40 k-points): 77 s on 16 vCPUs (Intel Xeon)"}], "GGAs with dispersion forces": [{"method": "PBE+D3", "program": "dft", "caution": "Some of these results are doubtful; see the notes after them.", "values": {"volume": 14.28, "a": 13.101, "b": 6.59, "c": 10.581}, "minus_measured": {"volume": 0.56, "a": 0.195, "b": 0.122, "c": 0.062}, "volume_above_measured_percent": 4.0, "vCPU_hours": 1.1, "longest_run": "PBE+D3 single point with band energies (64 atoms, 12 k-points, bands at 40 k-points): 56 s on 16 vCPUs (Intel Xeon)"}, {"method": "revPBE+D3", "program": "dft", "caution": "Some of these results are doubtful; see the notes after them.", "values": {"volume": 14.33, "a": 13.132, "b": 6.615, "c": 10.558}, "minus_measured": {"volume": 0.61, "a": 0.226, "b": 0.147, "c": 0.039}, "volume_above_measured_percent": 4.5, "vCPU_hours": 0.89, "longest_run": "revPBE+D3 relaxation (64 atoms, 12 k-points, 11 steps): 53 s on 16 vCPUs (Intel Xeon)"}], "meta-GGAs": [{"method": "r²SCAN", "program": "dft", "values": {"volume": 13.9, "a": 12.955, "b": 6.502, "c": 10.562}, "minus_measured": {"volume": 0.18, "a": 0.049, "b": 0.034, "c": 0.043}, "volume_above_measured_percent": 1.3, "vCPU_hours": 1.3, "longest_run": "r²SCAN single point with band energies (64 atoms, 12 k-points, bands at 25 k-points): 71 s on 16 vCPUs (Intel Xeon)"}, {"method": "r²SCAN+D3", "program": "dft", "caution": "Some of these results are doubtful; see the notes after them.", "values": {"volume": 13.85, "a": 12.956, "b": 6.5, "c": 10.528}, "minus_measured": {"volume": 0.13, "a": 0.05, "b": 0.032, "c": 0.009}, "volume_above_measured_percent": 1.0, "vCPU_hours": 1.1, "longest_run": "r²SCAN+D3 single point with band energies (64 atoms, 12 k-points, bands at 40 k-points): 60 s on 16 vCPUs (Intel Xeon)"}, {"method": "r²SCAN+D4", "program": "dft", "values": {"volume": 14.03, "a": 13.029, "b": 6.568, "c": 10.494}, "minus_measured": {"volume": 0.31, "a": 0.123, "b": 0.1, "c": -0.025}, "volume_above_measured_percent": 2.3, "vCPU_hours": 1.6, "longest_run": "r²SCAN+D4 relaxation (64 atoms, 12 k-points, 10 steps): 2.4 min on 16 vCPUs (Intel Xeon)"}, {"method": "r²SCAN+rVV10", "program": "dft", "values": {"volume": 13.71, "a": 12.893, "b": 6.473, "c": 10.518}, "minus_measured": {"volume": -0.01, "a": -0.013, "b": 0.005, "c": -0.001}, "volume_above_measured_percent": 0.0, "vCPU_hours": 1.0, "longest_run": "r²SCAN+rVV10 relaxation (64 atoms, 12 k-points, 9 steps): 58 s on 16 vCPUs (Intel Xeon)"}], "hybrid functionals": [{"method": "B3LYP", "program": "dft", "values": {"volume": 14.34, "a": 13.109, "b": 6.57, "c": 10.654}, "minus_measured": {"volume": 0.62, "a": 0.203, "b": 0.102, "c": 0.135}, "volume_above_measured_percent": 4.5, "vCPU_hours": 4.0, "longest_run": "r²SCAN single point with band energies (64 atoms, 12 k-points, bands at 40 k-points): 2.8 min on 16 vCPUs (Intel Xeon)"}, {"method": "HSE06", "program": "dft", "values": {"volume": 13.96, "a": 12.985, "b": 6.514, "c": 10.565}, "minus_measured": {"volume": 0.24, "a": 0.079, "b": 0.046, "c": 0.046}, "volume_above_measured_percent": 1.8, "vCPU_hours": 3.8, "longest_run": "HSE06 relaxation (64 atoms, 4 k-points, 8 steps): 3.5 min on 16 vCPUs (Intel Xeon)"}, {"method": "HSE06+D3", "program": "dft", "caution": "Some of these results are doubtful; see the notes after them.", "values": {"volume": 13.97, "a": 13.035, "b": 6.573, "c": 10.436}, "minus_measured": {"volume": 0.25, "a": 0.129, "b": 0.105, "c": -0.083}, "volume_above_measured_percent": 1.8, "vCPU_hours": 4.1, "longest_run": "HSE06+D3 relaxation (64 atoms, 8 k-points, 16 steps): 3.5 min on 32 vCPUs (AMD EPYC)"}, {"method": "HSEsol", "program": "dft", "values": {"volume": 13.57, "a": 12.85, "b": 6.445, "c": 10.485}, "minus_measured": {"volume": -0.15, "a": -0.056, "b": -0.023, "c": -0.034}, "volume_above_measured_percent": -1.1, "vCPU_hours": 18, "longest_run": "HSEsol relaxation (64 atoms, 4 k-points, 10 steps): 49 min on 16 vCPUs (Intel Xeon)"}, {"method": "PBE0", "program": "dft", "values": {"volume": 13.95, "a": 12.978, "b": 6.511, "c": 10.563}, "minus_measured": {"volume": 0.23, "a": 0.072, "b": 0.043, "c": 0.044}, "volume_above_measured_percent": 1.7, "vCPU_hours": 3.7, "longest_run": "r²SCAN single point with band energies (64 atoms, 12 k-points, bands at 25 k-points): 2.7 min on 16 vCPUs (Intel Xeon)"}, {"method": "r²SCAN0", "program": "dft", "values": {"volume": 13.67, "a": 12.89, "b": 6.473, "c": 10.486}, "minus_measured": {"volume": -0.05, "a": -0.016, "b": 0.005, "c": -0.033}, "volume_above_measured_percent": -0.3, "vCPU_hours": 5.1, "longest_run": "r²SCAN0 single point with band energies (64 atoms, 8 k-points, bands at 2 k-points): 5.1 min on 32 vCPUs (AMD EPYC)"}, {"method": "r²SCANh", "program": "dft", "values": {"volume": 13.81, "a": 12.928, "b": 6.49, "c": 10.532}, "minus_measured": {"volume": 0.09, "a": 0.022, "b": 0.022, "c": 0.013}, "volume_above_measured_percent": 0.6, "vCPU_hours": 2.6, "longest_run": "r²SCANh relaxation (64 atoms, 4 k-points, 6 steps): 92 s on 16 vCPUs (AMD EPYC)"}]}, "notes_on_the_results": {"notes_on_several_methods": [{"methods": ["PBE+D3", "revPBE+D3", "r²SCAN+D3", "HSE06+D3"], "note": "D3's coefficients change steeply with this crystal's size, which may have given it a false cell, energy, modulus or magnetic order."}]}}